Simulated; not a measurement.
{"formula": "LiNbO3", "space_group": "R3c", "property": "formation and cohesive energy", "units": {"formation energy": "eV per atom", "cohesive energy": "eV per atom"}, "notes": ["A measured enthalpy of formation is usually for about 298 K, and from the elements in their standard states. It includes zero-point motion and the heat that the compound and its elements take up from 0 K, which a calculated formation energy leaves out.", "The measured volume is a single paper's, mostly at room temperature, and other papers' can differ from it by 1 or 2%.", "The starting structure is a measured one from the Crystallography Open Database, with 10 atoms in the primitive cell.", "A method without structure_from relaxed the crystal itself. Its time sums all of its runs on this crystal, with any search of magnetic orders. A method with structure_from starts from that ground state, whose runs its time leaves out, and so does one with relaxed_again_from, which then relaxes the crystal by its own method. Runs on elements and free atoms, which many crystals share, are mostly left out too. Machines differ, so like runs' times can differ severalfold. K-points are counted before symmetry."], "measured": [{"quantity": "enthalpy of formation", "value": -2.782, "conditions": "at 298 K, by oxide melt solution calorimetry, taken here to be of the form with space group R3c", "source": "Sahu et al., Journal of Materials Chemistry C, 2015"}, {"quantity": "cohesive energy", "value": 6.16, "conditions": "as an enthalpy, which we made from the first enthalpy of formation above and the elements' measured enthalpies of atomisation at 298 K", "source": "for the elements, Cox et al., CODATA Key Values for Thermodynamics, 1989; McBride et al., NASA Glenn Coefficients for Calculating Thermodynamic Properties of Individual Species, 2002", "remark": "Vibrations, and the free atoms' spin–orbit coupling, usually put such a value below the cohesive energy that is calculated without them, most of all with light or with heavy elements."}], "calculated": {"the local density approximation": [{"method": "LDA", "program": "our DFT code", "notes": ["Its PAW files were made for PBE, and in tests two programs' LDA formation energies typically differed by 0.01 eV per atom, and by 0.02 in oxides."], "values": {"formation energy": -2.884}, "minus_measured": {"formation energy": -0.102}, "volume_above_measured_percent": -4.5, "vCPU_hours": 0.057, "longest_run": "Our DFT code, LDA relaxation (10 atoms, 108 k-points, 9 steps): 29 s on 4 vCPUs (Intel Xeon)"}], "GGAs": [{"method": "BLYP", "program": "our DFT code", "values": {"formation energy": -2.737}, "minus_measured": {"formation energy": 0.045}, "volume_above_measured_percent": 5.5, "vCPU_hours": 0.052, "longest_run": "Our DFT code, BLYP relaxation (10 atoms, 108 k-points, 12 steps): 25 s on 4 vCPUs (AMD EPYC)"}, {"method": "PBE", "program": "our DFT code", "values": {"formation energy": -2.571}, "minus_measured": {"formation energy": 0.211}, "volume_above_measured_percent": 2.6, "vCPU_hours": 0.042, "longest_run": "Our DFT code, PBE relaxation (10 atoms, 108 k-points, 7 steps): 24 s on 4 vCPUs (Intel Xeon)"}, {"method": "PBEsol", "program": "our DFT code", "values": {"formation energy": -2.626}, "minus_measured": {"formation energy": 0.156}, "volume_above_measured_percent": -0.9, "vCPU_hours": 0.042, "longest_run": "Our DFT code, PBEsol relaxation (10 atoms, 108 k-points, 7 steps): 24 s on 4 vCPUs (Intel Xeon)"}, {"method": "revPBE", "program": "our DFT code", "values": {"formation energy": -2.431}, "minus_measured": {"formation energy": 0.351}, "volume_above_measured_percent": 5.6, "vCPU_hours": 0.041, "longest_run": "Our DFT code, revPBE relaxation (10 atoms, 108 k-points, 8 steps): 14 s on 4 vCPUs (AMD EPYC)"}, {"method": "RPBE", "program": "our DFT code", "values": {"formation energy": -2.423}, "minus_measured": {"formation energy": 0.359}, "volume_above_measured_percent": 6.4, "vCPU_hours": 0.074, "longest_run": "Our DFT code, RPBE relaxation (10 atoms, 108 k-points, 10 steps): 35 s on 4 vCPUs (Intel Xeon)"}], "GGAs with dispersion forces": [{"method": "BEEF-vdW", "program": "VASP 6.6.1", "values": {"formation energy": -2.593}, "minus_measured": {"formation energy": 0.189}, "volume_above_measured_percent": 3.2}, {"method": "optB86b-vdW", "program": "VASP 6.6.1", "values": {"formation energy": -2.738}, "minus_measured": {"formation energy": 0.044}, "volume_above_measured_percent": 0.0}, {"method": "optB88-vdW", "program": "VASP 6.6.1", "values": {"formation energy": -2.835}, "minus_measured": {"formation energy": -0.053}, "volume_above_measured_percent": 0.7}, {"method": "PBE+D3", "program": "our DFT code", "values": {"formation energy": -2.611}, "minus_measured": {"formation energy": 0.171}, "volume_above_measured_percent": -0.6, "vCPU_hours": 0.054, "longest_run": "Our DFT code, PBE+D3 relaxation (10 atoms, 108 k-points, 7 steps): 25 s on 4 vCPUs (Intel Xeon)"}, {"method": "rev-vdW-DF2", "program": "VASP 6.6.1", "values": {"formation energy": -2.73}, "minus_measured": {"formation energy": 0.052}, "volume_above_measured_percent": 0.3}, {"method": "revPBE+D3", "program": "our DFT code", "values": {"formation energy": -2.515}, "minus_measured": {"formation energy": 0.267}, "volume_above_measured_percent": -1.1, "vCPU_hours": 0.036, "longest_run": "Our DFT code, revPBE+D3 relaxation (10 atoms, 108 k-points, 5 steps): 8 s on 4 vCPUs (AMD EPYC)"}, {"method": "rVV10", "program": "VASP 6.6.1", "values": {"formation energy": -2.778}, "minus_measured": {"formation energy": 0.004}, "volume_above_measured_percent": 2.4}, {"method": "vdW-DF-cx", "program": "VASP 6.6.1", "values": {"formation energy": -2.669}, "minus_measured": {"formation energy": 0.113}, "volume_above_measured_percent": -0.2}, {"method": "vdW-DF2", "program": "VASP 6.6.1", "values": {"formation energy": -2.93}, "minus_measured": {"formation energy": -0.148}, "volume_above_measured_percent": 6.0}, {"method": "vdW-DF3-opt2", "program": "VASP 6.6.1", "values": {"formation energy": -2.763}, "minus_measured": {"formation energy": 0.019}, "volume_above_measured_percent": -0.3}], "meta-GGAs": [{"method": "LAK", "program": "VASP 6.6.1", "values": {"formation energy": -2.852}, "minus_measured": {"formation energy": -0.07}, "volume_above_measured_percent": 1.9}, {"method": "MS2", "program": "VASP 6.6.1", "values": {"formation energy": -2.636}, "minus_measured": {"formation energy": 0.146}, "volume_above_measured_percent": -0.9}, {"method": "r²SCAN", "program": "our DFT code", "values": {"formation energy": -2.797, "cohesive energy": 6.1}, "minus_measured": {"formation energy": -0.015, "cohesive energy": -0.06}, "volume_above_measured_percent": -0.4, "vCPU_hours": 0.042, "longest_run": "Our DFT code, r²SCAN relaxation (10 atoms, 108 k-points, 8 steps): 14 s on 4 vCPUs (AMD EPYC)"}, {"method": "r²SCAN", "program": "VASP 6.6.1", "values": {"formation energy": -2.807, "cohesive energy": 6.09}, "minus_measured": {"formation energy": -0.025, "cohesive energy": -0.07}, "volume_above_measured_percent": -0.4}, {"method": "r²SCAN+D3", "program": "our DFT code", "values": {"formation energy": -2.819}, "minus_measured": {"formation energy": -0.037}, "volume_above_measured_percent": -1.8, "vCPU_hours": 0.067, "longest_run": "Our DFT code, r²SCAN+D3 relaxation (10 atoms, 108 k-points, 7 steps): 18 s on 4 vCPUs (AMD EPYC)"}, {"method": "r²SCAN+D4", "program": "our DFT code", "values": {"formation energy": -2.838}, "minus_measured": {"formation energy": -0.056}, "volume_above_measured_percent": -1.3, "vCPU_hours": 0.063, "longest_run": "Our DFT code, r²SCAN+D4 relaxation (10 atoms, 108 k-points, 6 steps): 17 s on 4 vCPUs (AMD EPYC)"}, {"method": "r²SCAN+rVV10", "program": "our DFT code", "values": {"formation energy": -2.834, "cohesive energy": 6.22}, "minus_measured": {"formation energy": -0.052, "cohesive energy": 0.06}, "volume_above_measured_percent": -1.5, "vCPU_hours": 0.11, "longest_run": "Our DFT code, r²SCAN+rVV10 relaxation (10 atoms, 108 k-points, 6 steps): 50 s on 4 vCPUs (Intel Xeon)"}, {"method": "SCAN", "program": "VASP 6.6.1", "values": {"formation energy": -2.826}, "minus_measured": {"formation energy": -0.044}, "volume_above_measured_percent": -0.9}], "hybrid functionals": [{"method": "B3LYP", "program": "our DFT code", "values": {"formation energy": -2.853}, "minus_measured": {"formation energy": -0.071}, "volume_above_measured_percent": 1.7, "vCPU_hours": 0.26, "longest_run": "Our DFT code, B3LYP relaxation (10 atoms, 3×3×3 k-mesh, 7 steps): 30 s on 16 vCPUs (AMD EPYC)"}, {"method": "HSE06", "program": "our DFT code", "values": {"formation energy": -2.658}, "minus_measured": {"formation energy": 0.124}, "volume_above_measured_percent": -0.9, "vCPU_hours": 0.22, "longest_run": "Our DFT code, HSE06 relaxation (10 atoms, 3×3×3 k-mesh, 6 steps): 22 s on 16 vCPUs (AMD EPYC)"}, {"method": "HSE06+D3", "program": "our DFT code", "values": {"formation energy": -2.672}, "minus_measured": {"formation energy": 0.11}, "volume_above_measured_percent": -4.3, "vCPU_hours": 0.33, "longest_run": "Our DFT code, r²SCAN+rVV10 relaxation (10 atoms, 108 k-points, 6 steps): 50 s on 4 vCPUs (Intel Xeon)"}, {"method": "HSEsol", "program": "our DFT code", "values": {"formation energy": -2.722}, "minus_measured": {"formation energy": 0.06}, "volume_above_measured_percent": -3.2, "vCPU_hours": 0.25, "longest_run": "Our DFT code, HSEsol relaxation (10 atoms, 3×3×3 k-mesh, 7 steps): 28 s on 16 vCPUs (AMD EPYC)"}, {"method": "PBE0", "program": "our DFT code", "values": {"formation energy": -2.679}, "minus_measured": {"formation energy": 0.103}, "volume_above_measured_percent": -0.9, "vCPU_hours": 0.49, "longest_run": "Our DFT code, PBE0 relaxation (10 atoms, 3×3×3 k-mesh, 8 steps): 84 s on 16 vCPUs (Intel Xeon)"}, {"method": "r²SCAN0", "program": "our DFT code", "values": {"formation energy": -2.834}, "minus_measured": {"formation energy": -0.052}, "volume_above_measured_percent": -2.4, "vCPU_hours": 0.23, "longest_run": "Our DFT code, r²SCAN0 relaxation (10 atoms, 3×3×3 k-mesh, 4 steps): 19 s on 16 vCPUs (AMD EPYC)"}, {"method": "r²SCANh", "program": "our DFT code", "values": {"formation energy": -2.81}, "minus_measured": {"formation energy": -0.028}, "volume_above_measured_percent": -1.2, "vCPU_hours": 0.34, "longest_run": "Our DFT code, r²SCANh relaxation (10 atoms, 3×3×3 k-mesh, 3 steps): 48 s on 16 vCPUs (Intel Xeon)"}]}, "without_a_value": [{"methods": ["AM05 in VASP"], "why": "It ran, and gave no value of this that we count. Its report says: Elemental O couldn't be calculated in AM05, so there is no formation energy."}, {"methods": ["revTPSS in VASP"], "why": "Our set-up doesn't run it."}, {"methods": ["OFR2 in VASP"], "why": "Our set-up doesn't run it."}]}